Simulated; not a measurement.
{"formula": "ZrCr2", "space_group": "Fd-3m", "property": "cell", "units": {"volume": "Å³ per atom", "a": "Å"}, "notes": ["The measured volume is a single paper's, mostly at room temperature, and other papers' can differ from it by 1 or 2%.", "A calculated cell leaves out zero-point and thermal expansion, unless its method names them.", "The starting structure is a measured one from the Crystallography Open Database, with 6 atoms in the primitive cell.", "Each ground state has the lowest of a few collinear magnetic orders, which needn't be the real crystal's.", "A method without structure_from relaxed the crystal itself. Its time sums all of its runs on this crystal, with any search of magnetic orders. A method with structure_from starts from that ground state, whose runs its time leaves out, and so does one with relaxed_again_from, which then relaxes the crystal by its own method. Runs on elements and free atoms, which many crystals share, are mostly left out too. Machines differ, so like runs' times can differ severalfold. K-points are counted before symmetry."], "measured": [{"quantity": "volume", "value": 15.65, "conditions": "at an unlisted temperature", "source": "Doklady Akademii Nauk SSSR 161, 1378, 1965; COD 1524738"}, {"quantity": "a", "value": 7.215, "conditions": "at an unlisted temperature", "source": "Doklady Akademii Nauk SSSR 161, 1378, 1965; COD 1524738"}], "calculated": {"the local density approximation": [{"method": "LDA", "program": "our DFT code", "values": {"volume": 14.2, "a": 6.986}, "minus_measured": {"volume": -1.45, "a": -0.229}, "volume_above_measured_percent": -9.2, "magnetic_order": "none", "vCPU_hours": 0.32, "longest_run": "Our DFT code, LDA single point (12 atoms, 256 k-points, spin-polarised, light settings): 50 s on 4 vCPUs (Intel Xeon)"}], "GGAs": [{"method": "BLYP", "program": "our DFT code", "values": {"volume": 15.61, "a": 7.209}, "minus_measured": {"volume": -0.04, "a": -0.006}, "volume_above_measured_percent": -0.2, "magnetic_order": "none", "vCPU_hours": 0.47, "longest_run": "Our DFT code, BLYP single point (12 atoms, 216 k-points, spin-polarised, light settings): 79 s on 4 vCPUs (Intel Xeon)"}, {"method": "PBE", "program": "our DFT code", "values": {"volume": 15.14, "a": 7.136}, "minus_measured": {"volume": -0.51, "a": -0.079}, "volume_above_measured_percent": -3.3, "magnetic_order": "none", "vCPU_hours": 0.48, "longest_run": "Our DFT code, PBE single point (12 atoms, 256 k-points, spin-polarised, light settings): 76 s on 4 vCPUs (Intel Xeon)"}, {"method": "PBEsol", "program": "our DFT code", "values": {"volume": 14.6, "a": 7.051}, "minus_measured": {"volume": -1.05, "a": -0.164}, "volume_above_measured_percent": -6.7, "magnetic_order": "none", "vCPU_hours": 0.37, "longest_run": "Our DFT code, PBEsol single point (12 atoms, 256 k-points, spin-polarised, light settings): 62 s on 4 vCPUs (Intel Xeon)"}, {"method": "revPBE", "program": "our DFT code", "values": {"volume": 15.37, "a": 7.172}, "minus_measured": {"volume": -0.28, "a": -0.043}, "volume_above_measured_percent": -1.8, "magnetic_order": "none", "vCPU_hours": 0.48, "longest_run": "Our DFT code, revPBE single point (12 atoms, 216 k-points, spin-polarised, light settings): 73 s on 4 vCPUs (Intel Xeon)"}, {"method": "RPBE", "program": "our DFT code", "values": {"volume": 15.46, "a": 7.186}, "minus_measured": {"volume": -0.19, "a": -0.029}, "volume_above_measured_percent": -1.2, "magnetic_order": "none", "vCPU_hours": 0.51, "longest_run": "Our DFT code, RPBE single point (12 atoms, 216 k-points, spin-polarised, light settings): 69 s on 4 vCPUs (Intel Xeon)"}], "GGAs with dispersion forces": [{"method": "BEEF-vdW", "program": "VASP 6.6.1", "values": {"volume": 15.21, "a": 7.147}, "minus_measured": {"volume": -0.44, "a": -0.068}, "volume_above_measured_percent": -2.8, "magnetic_order": "none"}, {"method": "optB86b-vdW", "program": "VASP 6.6.1", "values": {"volume": 14.82, "a": 7.086}, "minus_measured": {"volume": -0.83, "a": -0.129}, "volume_above_measured_percent": -5.3, "magnetic_order": "none"}, {"method": "optB88-vdW", "program": "VASP 6.6.1", "values": {"volume": 14.99, "a": 7.113}, "minus_measured": {"volume": -0.66, "a": -0.102}, "volume_above_measured_percent": -4.2, "magnetic_order": "none"}, {"method": "PBE+D3", "program": "our DFT code", "values": {"volume": 14.68, "a": 7.062}, "minus_measured": {"volume": -0.97, "a": -0.153}, "volume_above_measured_percent": -6.2, "magnetic_order": "none", "vCPU_hours": 0.39, "longest_run": "Our DFT code, PBE+D3 single point (12 atoms, 256 k-points, spin-polarised, light settings): 68 s on 4 vCPUs (Intel Xeon)"}, {"method": "rev-vdW-DF2", "program": "VASP 6.6.1", "values": {"volume": 14.85, "a": 7.091}, "minus_measured": {"volume": -0.8, "a": -0.124}, "volume_above_measured_percent": -5.1, "magnetic_order": "none"}, {"method": "revPBE+D3", "program": "our DFT code", "values": {"volume": 14.5, "a": 7.034}, "minus_measured": {"volume": -1.15, "a": -0.181}, "volume_above_measured_percent": -7.4, "magnetic_order": "none", "vCPU_hours": 0.33, "longest_run": "Our DFT code, revPBE+D3 single point (12 atoms, 256 k-points, spin-polarised, light settings): 36 s on 4 vCPUs (Intel Xeon)"}, {"method": "rVV10", "program": "VASP 6.6.1", "values": {"volume": 15.35, "a": 7.169}, "minus_measured": {"volume": -0.3, "a": -0.046}, "volume_above_measured_percent": -1.9, "magnetic_order": "none"}, {"method": "vdW-DF-cx", "program": "VASP 6.6.1", "values": {"volume": 14.66, "a": 7.06}, "minus_measured": {"volume": -0.99, "a": -0.155}, "volume_above_measured_percent": -6.3, "magnetic_order": "none"}, {"method": "vdW-DF2", "program": "VASP 6.6.1", "values": {"volume": 15.9, "a": 7.254}, "minus_measured": {"volume": 0.25, "a": 0.039}, "volume_above_measured_percent": 1.6, "magnetic_order": "none"}, {"method": "vdW-DF3-opt2", "program": "VASP 6.6.1", "values": {"volume": 14.8, "a": 7.082}, "minus_measured": {"volume": -0.85, "a": -0.133}, "volume_above_measured_percent": -5.4, "magnetic_order": "none"}], "meta-GGAs": [{"method": "LAK", "program": "VASP 6.6.1", "values": {"volume": 18.18}, "minus_measured": {"volume": 2.53}, "volume_above_measured_percent": 16.2, "magnetic_order": "antiferromagnetic", "notes_on_the_results": {"notes": ["Its relaxed structure has space group I4_122."]}}, {"method": "MS2", "program": "VASP 6.6.1", "values": {"volume": 14.82, "a": 7.085}, "minus_measured": {"volume": -0.83, "a": -0.13}, "volume_above_measured_percent": -5.3, "magnetic_order": "none"}, {"method": "OFR2", "program": "VASP 6.6.1", "values": {"volume": 14.81, "a": 7.084}, "minus_measured": {"volume": -0.84, "a": -0.131}, "volume_above_measured_percent": -5.3, "magnetic_order": "none"}, {"method": "revTPSS", "program": "VASP 6.6.1", "values": {"volume": 14.75, "a": 7.075}, "minus_measured": {"volume": -0.9, "a": -0.14}, "volume_above_measured_percent": -5.7, "magnetic_order": "none"}, {"method": "r²SCAN", "program": "our DFT code", "values": {"volume": 16.7}, "minus_measured": {"volume": 1.05}, "volume_above_measured_percent": 6.7, "magnetic_order": "antiferromagnetic", "vCPU_hours": 2.2, "longest_run": "Our DFT code, r²SCAN single point (12 atoms, 256 k-points, spin-polarised, light settings): 7.4 min on 4 vCPUs (Intel Xeon)"}, {"method": "r²SCAN", "program": "VASP 6.6.1", "values": {"volume": 16.73}, "minus_measured": {"volume": 1.08}, "volume_above_measured_percent": 6.9, "magnetic_order": "antiferromagnetic"}, {"method": "r²SCAN+D3", "program": "our DFT code", "values": {"volume": 16.09}, "minus_measured": {"volume": 0.44}, "volume_above_measured_percent": 2.8, "magnetic_order": "antiferromagnetic", "vCPU_hours": 1.7, "longest_run": "Our DFT code, r²SCAN+D3 single point (12 atoms, 256 k-points, spin-polarised, light settings): 3.7 min on 4 vCPUs (Intel Xeon)"}, {"method": "r²SCAN+D4", "program": "our DFT code", "values": {"volume": 16.38}, "minus_measured": {"volume": 0.73}, "volume_above_measured_percent": 4.7, "magnetic_order": "antiferromagnetic", "vCPU_hours": 1.9, "longest_run": "Our DFT code, r²SCAN+D4 single point (12 atoms, 256 k-points, spin-polarised, light settings): 7.6 min on 4 vCPUs (Intel Xeon)"}, {"method": "r²SCAN+rVV10", "program": "our DFT code", "values": {"volume": 16.26}, "minus_measured": {"volume": 0.61}, "volume_above_measured_percent": 3.9, "magnetic_order": "antiferromagnetic", "vCPU_hours": 1.7, "longest_run": "Our DFT code, r²SCAN+rVV10 single point (12 atoms, 216 k-points, spin-polarised, light settings): 2.2 min on 4 vCPUs (Intel Xeon)"}, {"method": "SCAN", "program": "VASP 6.6.1", "values": {"volume": 16.41}, "minus_measured": {"volume": 0.76}, "volume_above_measured_percent": 4.9, "magnetic_order": "antiferromagnetic"}, {"method": "r²SCAN, at 300 K with vibrations", "program": "Our DFT code; the learned potential PET-OMat", "structure_from": "r²SCAN", "calculation": "quasi-harmonic phonons", "magnetic_order_of_its_ground_state": "antiferromagnetic", "notes": ["Learned potentials only chose its wavevectors and screened its stability."], "values": {"volume": 16.94}, "details": {"volume": "and 16.70 without them"}, "minus_measured": {"volume": 1.29}, "vCPU_hours": 12, "longest_run": "Our DFT code, r²SCAN single point (24 atoms, 80 k-points, spin-polarised): 3.1 min on 16 vCPUs (Intel Xeon)"}], "hybrid functionals": [{"method": "B3LYP", "program": "our DFT code", "values": {"volume": 18.05}, "minus_measured": {"volume": 2.4}, "volume_above_measured_percent": 15.3, "magnetic_order": "antiferromagnetic", "vCPU_hours": 11, "longest_run": "Our DFT code, B3LYP relaxation (6 atoms, 5×5×5 k-mesh, spin-polarised, 5 steps): 22 min on 16 vCPUs (Intel Xeon)"}, {"method": "HSE06", "program": "our DFT code", "values": {"volume": 18.07}, "minus_measured": {"volume": 2.42}, "volume_above_measured_percent": 15.5, "magnetic_order": "antiferromagnetic", "vCPU_hours": 6.4, "longest_run": "Our DFT code, HSE06 relaxation (6 atoms, 5×5×5 k-mesh, spin-polarised, 5 steps): 12 min on 16 vCPUs (AMD EPYC)"}, {"method": "HSE06+D3", "program": "our DFT code", "values": {"volume": 17.27}, "minus_measured": {"volume": 1.62}, "volume_above_measured_percent": 10.4, "magnetic_order": "antiferromagnetic", "vCPU_hours": 8.8, "longest_run": "Our DFT code, HSE06+D3 relaxation (12 atoms, 64 k-points, spin-polarised, 5 steps): 13 min on 16 vCPUs (AMD EPYC)", "notes_on_the_results": {"notes": ["Its relaxed structure has space group I4_122."]}}, {"method": "HSEsol", "program": "our DFT code", "values": {"volume": 17.32}, "minus_measured": {"volume": 1.67}, "volume_above_measured_percent": 10.7, "magnetic_order": "antiferromagnetic", "vCPU_hours": 5.9, "longest_run": "Our DFT code, HSEsol relaxation (6 atoms, 5×5×5 k-mesh, spin-polarised, 5 steps): 10 min on 16 vCPUs (Intel Xeon)"}, {"method": "PBE0", "program": "our DFT code", "values": {"volume": 18.03}, "minus_measured": {"volume": 2.38}, "volume_above_measured_percent": 15.2, "magnetic_order": "antiferromagnetic", "vCPU_hours": 4.9, "longest_run": "Our DFT code, r²SCAN single point (12 atoms, 256 k-points, spin-polarised, light settings): 7.4 min on 4 vCPUs (Intel Xeon)"}, {"method": "r²SCAN0", "program": "our DFT code", "values": {"volume": 18.76}, "minus_measured": {"volume": 3.11}, "volume_above_measured_percent": 19.9, "magnetic_order": "ferrimagnetic", "vCPU_hours": 6.5, "longest_run": "Our DFT code, r²SCAN0 relaxation (6 atoms, 5×5×5 k-mesh, spin-polarised, 7 steps): 12 min on 16 vCPUs (AMD EPYC)", "notes_on_the_results": {"notes": ["Its relaxed structure has space group Imma."]}}, {"method": "r²SCANh", "program": "our DFT code", "values": {"volume": 17.75}, "minus_measured": {"volume": 2.1}, "volume_above_measured_percent": 13.4, "magnetic_order": "ferrimagnetic", "vCPU_hours": 6.3, "longest_run": "Our DFT code, r²SCANh relaxation (6 atoms, 5×5×5 k-mesh, spin-polarised, 7 steps): 12 min on 16 vCPUs (Intel Xeon)"}]}, "without_a_value": [{"methods": ["AM05 in VASP"], "why": "It gave no result. The electrons did not reach self-consistency."}, {"methods": ["PBE+U in our DFT code"], "why": "Our set-up doesn't run it: PBE+U's Hubbard U and elements' energies were fitted to oxides, and don't hold in an alloy."}, {"methods": ["AFQMC on the volume, on r²SCAN in our DFT code"], "why": "Our set-up doesn't run it: As it's set up here, AFQMC walks closed shells at one k-point, so it takes only an insulator without moments, and this crystal isn't one."}], "notes_on_the_results": {"notes_on_several_methods": [{"methods": ["r²SCAN", "SCAN", "r²SCAN, at 300 K with vibrations", "B3LYP", "HSE06", "HSEsol", "PBE0"], "note": "Its relaxed structure has space group I4_1/amd."}, {"methods": ["r²SCAN+D3", "r²SCAN+D4", "r²SCAN+rVV10", "r²SCANh"], "note": "Its relaxed structure has space group I4_1/amd, to within 0.1 Å."}]}}